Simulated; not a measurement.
{"formula": "KY(TeO3)2", "space_group": "Pnma", "property": "cell", "units": {"volume": "Å³ per atom", "a": "Å", "b": "Å", "c": "Å"}, "notes": ["The measured volume is a single paper's, mostly at room temperature, and other papers' can differ from it by 1 or 2%.", "A calculated cell leaves out zero-point and thermal expansion, unless its method names them.", "The starting structure is a measured one from the Crystallography Open Database, with 40 atoms in the primitive cell.", "A method without structure_from relaxed the crystal itself. Its time sums all of its runs on this crystal, with any search of magnetic orders. A method with structure_from starts from that ground state, whose runs its time leaves out, and so does one with relaxed_again_from, which then relaxes the crystal by its own method. Runs on elements and free atoms, which many crystals share, are mostly left out too. Machines differ, so like runs' times can differ severalfold. K-points are counted before symmetry."], "measured": [{"quantity": "volume", "value": 17.39, "conditions": "at 298 K", "source": "Kim et al., Inorganic Chemistry, 2014; COD 4341954"}, {"quantity": "a", "value": 13.563, "conditions": "at 298 K", "source": "Kim et al., Inorganic Chemistry, 2014; COD 4341954"}, {"quantity": "b", "value": 5.991, "conditions": "at 298 K", "source": "Kim et al., Inorganic Chemistry, 2014; COD 4341954"}, {"quantity": "c", "value": 8.56, "conditions": "at 298 K", "source": "Kim et al., Inorganic Chemistry, 2014; COD 4341954"}], "calculated": {"the local density approximation": [{"method": "LDA", "program": "our DFT code", "values": {"volume": 15.81, "a": 13.081, "b": 6.008, "c": 8.045}, "minus_measured": {"volume": -1.58, "a": -0.482, "b": 0.017, "c": -0.515}, "volume_above_measured_percent": -9.1, "vCPU_hours": 0.27, "longest_run": "Our DFT code, LDA single point (40 atoms, 18 k-points, spin-polarised): 38 s on 4 vCPUs (AMD EPYC)"}], "GGAs": [{"method": "BLYP", "program": "our DFT code", "values": {"volume": 19.86, "a": 14.15, "b": 6.112, "c": 9.184}, "minus_measured": {"volume": 2.47, "a": 0.587, "b": 0.121, "c": 0.624}, "volume_above_measured_percent": 14.2, "vCPU_hours": 0.4, "longest_run": "Our DFT code, BLYP single point (40 atoms, 18 k-points, spin-polarised): 42 s on 4 vCPUs (AMD EPYC)"}, {"method": "PBE", "program": "VASP 6.6.1", "values": {"volume": 18.75, "a": 13.822, "b": 6.059, "c": 8.956}, "minus_measured": {"volume": 1.36, "a": 0.259, "b": 0.068, "c": 0.396}, "volume_above_measured_percent": 7.8}, {"method": "PBE", "program": "our DFT code", "values": {"volume": 18.79, "a": 13.803, "b": 6.057, "c": 8.991}, "minus_measured": {"volume": 1.4, "a": 0.24, "b": 0.066, "c": 0.431}, "volume_above_measured_percent": 8.1, "vCPU_hours": 0.49, "longest_run": "Our DFT code, PBE relaxation (40 atoms, 18 k-points, 8 steps): 49 s on 16 vCPUs (Intel Xeon)"}, {"method": "PBEsol", "program": "our DFT code", "values": {"volume": 17.18, "a": 13.4, "b": 6.019, "c": 8.52}, "minus_measured": {"volume": -0.21, "a": -0.163, "b": 0.028, "c": -0.04}, "volume_above_measured_percent": -1.2, "vCPU_hours": 0.32, "longest_run": "Our DFT code, PBEsol single point (40 atoms, 18 k-points, spin-polarised): 42 s on 4 vCPUs (AMD EPYC)"}, {"method": "PBEsol", "program": "VASP 6.6.1", "values": {"volume": 17.07, "a": 13.419, "b": 6.031, "c": 8.437}, "minus_measured": {"volume": -0.32, "a": -0.144, "b": 0.04, "c": -0.123}, "volume_above_measured_percent": -1.8}, {"method": "revPBE", "program": "our DFT code", "values": {"volume": 20.03, "a": 14.233, "b": 6.097, "c": 9.235}, "minus_measured": {"volume": 2.64, "a": 0.67, "b": 0.106, "c": 0.675}, "volume_above_measured_percent": 15.2, "vCPU_hours": 0.42, "longest_run": "Our DFT code, revPBE single point (40 atoms, 18 k-points, spin-polarised): 43 s on 4 vCPUs (AMD EPYC)"}, {"method": "RPBE", "program": "our DFT code", "values": {"volume": 20.37, "a": 14.383, "b": 6.11, "c": 9.273}, "minus_measured": {"volume": 2.98, "a": 0.82, "b": 0.119, "c": 0.713}, "volume_above_measured_percent": 17.2, "vCPU_hours": 0.44, "longest_run": "Our DFT code, RPBE single point (40 atoms, 18 k-points, spin-polarised): 43 s on 4 vCPUs (AMD EPYC)"}], "GGAs with dispersion forces": [{"method": "BEEF-vdW", "program": "VASP 6.6.1", "values": {"volume": 18.91, "a": 13.92, "b": 6.086, "c": 8.927}, "minus_measured": {"volume": 1.52, "a": 0.357, "b": 0.095, "c": 0.367}, "volume_above_measured_percent": 8.7}, {"method": "optB86b-vdW", "program": "VASP 6.6.1", "values": {"volume": 17.13, "a": 13.426, "b": 6.055, "c": 8.431}, "minus_measured": {"volume": -0.26, "a": -0.137, "b": 0.064, "c": -0.129}, "volume_above_measured_percent": -1.5}, {"method": "PBE+D3", "program": "our DFT code", "values": {"volume": 17.37, "a": 13.47, "b": 6.054, "c": 8.522}, "minus_measured": {"volume": -0.02, "a": -0.093, "b": 0.063, "c": -0.038}, "volume_above_measured_percent": -0.1, "vCPU_hours": 0.32, "longest_run": "Our DFT code, PBE+D3 single point (40 atoms, 18 k-points, spin-polarised): 40 s on 4 vCPUs (AMD EPYC)"}, {"method": "rev-vdW-DF2", "program": "VASP 6.6.1", "values": {"volume": 17.25, "a": 13.449, "b": 6.055, "c": 8.473}, "minus_measured": {"volume": -0.14, "a": -0.114, "b": 0.064, "c": -0.087}, "volume_above_measured_percent": -0.8}, {"method": "revPBE+D3", "program": "our DFT code", "values": {"volume": 17.33, "a": 13.461, "b": 6.073, "c": 8.479}, "minus_measured": {"volume": -0.06, "a": -0.102, "b": 0.082, "c": -0.081}, "volume_above_measured_percent": -0.4, "vCPU_hours": 0.32, "longest_run": "Our DFT code, revPBE+D3 single point (40 atoms, 18 k-points, spin-polarised): 42 s on 4 vCPUs (AMD EPYC)"}, {"method": "rVV10", "program": "VASP 6.6.1", "values": {"volume": 17.5, "a": 13.54, "b": 6.095, "c": 8.484}, "minus_measured": {"volume": 0.11, "a": -0.023, "b": 0.104, "c": -0.076}, "volume_above_measured_percent": 0.7}, {"method": "vdW-DF-cx", "program": "VASP 6.6.1", "values": {"volume": 17.05, "a": 13.397, "b": 6.05, "c": 8.415}, "minus_measured": {"volume": -0.34, "a": -0.166, "b": 0.059, "c": -0.145}, "volume_above_measured_percent": -1.9}, {"method": "vdW-DF2", "program": "VASP 6.6.1", "values": {"volume": 18.93, "a": 13.881, "b": 6.14, "c": 8.885}, "minus_measured": {"volume": 1.54, "a": 0.318, "b": 0.149, "c": 0.325}, "volume_above_measured_percent": 8.9}, {"method": "vdW-DF3-opt2", "program": "VASP 6.6.1", "values": {"volume": 17.07, "a": 13.402, "b": 6.051, "c": 8.42}, "minus_measured": {"volume": -0.32, "a": -0.161, "b": 0.06, "c": -0.14}, "volume_above_measured_percent": -1.8}], "meta-GGAs": [{"method": "LAK", "program": "VASP 6.6.1", "values": {"volume": 18.0, "a": 13.767, "b": 6.028, "c": 8.675}, "minus_measured": {"volume": 0.61, "a": 0.204, "b": 0.037, "c": 0.115}, "volume_above_measured_percent": 3.5}, {"method": "MS2", "program": "VASP 6.6.1", "values": {"volume": 17.53, "a": 13.563, "b": 6.006, "c": 8.61}, "minus_measured": {"volume": 0.14, "a": 0.0, "b": 0.015, "c": 0.05}, "volume_above_measured_percent": 0.8}, {"method": "revTPSS", "program": "VASP 6.6.1", "values": {"volume": 17.78, "a": 13.55, "b": 6.041, "c": 8.688}, "minus_measured": {"volume": 0.39, "a": -0.013, "b": 0.05, "c": 0.128}, "volume_above_measured_percent": 2.2}, {"method": "r²SCAN", "program": "our DFT code", "values": {"volume": 17.61, "a": 13.617, "b": 6.013, "c": 8.601}, "minus_measured": {"volume": 0.22, "a": 0.054, "b": 0.022, "c": 0.041}, "volume_above_measured_percent": 1.2, "vCPU_hours": 0.57, "longest_run": "Our DFT code, r²SCAN single point with band energies (40 atoms, 18 k-points, bands at 80 k-points): 69 s on 16 vCPUs (Intel Xeon)"}, {"method": "r²SCAN", "program": "VASP 6.6.1", "values": {"volume": 17.56, "a": 13.61, "b": 6.005, "c": 8.593}, "minus_measured": {"volume": 0.17, "a": 0.047, "b": 0.014, "c": 0.033}, "volume_above_measured_percent": 1.0}, {"method": "r²SCAN+D3", "program": "our DFT code", "values": {"volume": 17.01, "a": 13.473, "b": 6.011, "c": 8.4}, "minus_measured": {"volume": -0.38, "a": -0.09, "b": 0.02, "c": -0.16}, "volume_above_measured_percent": -2.2, "vCPU_hours": 0.39, "longest_run": "Our DFT code, r²SCAN+D3 single point with band energies (40 atoms, 18 k-points, bands at 80 k-points): 25 s on 16 vCPUs (AMD EPYC)"}, {"method": "r²SCAN+D4", "program": "our DFT code", "values": {"volume": 17.15, "a": 13.512, "b": 6.011, "c": 8.446}, "minus_measured": {"volume": -0.24, "a": -0.051, "b": 0.02, "c": -0.114}, "volume_above_measured_percent": -1.4, "vCPU_hours": 0.5, "longest_run": "Our DFT code, r²SCAN+D4 single point with band energies (40 atoms, 18 k-points, bands at 80 k-points): 40 s on 16 vCPUs (Intel Xeon)"}, {"method": "r²SCAN+rVV10", "program": "our DFT code", "values": {"volume": 16.85, "a": 13.44, "b": 6.016, "c": 8.335}, "minus_measured": {"volume": -0.54, "a": -0.123, "b": 0.025, "c": -0.225}, "volume_above_measured_percent": -3.1, "vCPU_hours": 0.51, "longest_run": "Our DFT code, r²SCAN+rVV10 single point (40 atoms, 60 k-points): 34 s on 16 vCPUs (AMD EPYC)"}, {"method": "SCAN", "program": "VASP 6.6.1", "values": {"volume": 17.36, "a": 13.529, "b": 6.006, "c": 8.545}, "minus_measured": {"volume": -0.03, "a": -0.034, "b": 0.015, "c": -0.015}, "volume_above_measured_percent": -0.2}], "hybrid functionals": [{"method": "B3LYP", "program": "our DFT code", "values": {"volume": 19.06, "a": 14.008, "b": 6.043, "c": 9.007}, "minus_measured": {"volume": 1.67, "a": 0.445, "b": 0.052, "c": 0.447}, "volume_above_measured_percent": 9.6, "vCPU_hours": 1.3, "longest_run": "Our DFT code, B3LYP relaxation (40 atoms, 6 k-points, 8 steps): 2.7 min on 16 vCPUs (Intel Xeon)"}, {"method": "HSE06", "program": "our DFT code", "values": {"volume": 18.21, "a": 13.744, "b": 5.994, "c": 8.839}, "minus_measured": {"volume": 0.82, "a": 0.181, "b": 0.003, "c": 0.279}, "volume_above_measured_percent": 4.7, "vCPU_hours": 1.6, "longest_run": "Our DFT code, HSE06 relaxation (40 atoms, 6 k-points, 7 steps): 3.2 min on 16 vCPUs (Intel Xeon)"}, {"method": "HSE06", "program": "VASP 6.6.1", "values": {"volume": 18.23, "a": 13.717, "b": 5.994, "c": 8.868}, "minus_measured": {"volume": 0.84, "a": 0.154, "b": 0.003, "c": 0.308}, "volume_above_measured_percent": 4.8}, {"method": "HSE06+D3", "program": "our DFT code", "values": {"volume": 16.6, "a": 13.347, "b": 5.991, "c": 8.305}, "minus_measured": {"volume": -0.79, "a": -0.216, "b": 0.0, "c": -0.255}, "volume_above_measured_percent": -4.5, "vCPU_hours": 1.2, "longest_run": "Our DFT code, HSE06+D3 relaxation (40 atoms, 6 k-points, 7 steps): 72 s on 16 vCPUs (AMD EPYC)"}, {"method": "HSEsol", "program": "our DFT code", "values": {"volume": 17.08, "a": 13.435, "b": 5.97, "c": 8.517}, "minus_measured": {"volume": -0.31, "a": -0.128, "b": -0.021, "c": -0.043}, "volume_above_measured_percent": -1.8, "vCPU_hours": 3.4, "longest_run": "Our DFT code, HSEsol relaxation (40 atoms, 6 k-points, 6 steps): 7.4 min on 16 vCPUs (AMD EPYC)"}, {"method": "PBE0", "program": "our DFT code", "values": {"volume": 18.14, "a": 13.725, "b": 5.996, "c": 8.819}, "minus_measured": {"volume": 0.75, "a": 0.162, "b": 0.005, "c": 0.259}, "volume_above_measured_percent": 4.3, "vCPU_hours": 1.1, "longest_run": "Our DFT code, PBE0 relaxation (40 atoms, 6 k-points, 7 steps): 74 s on 16 vCPUs (AMD EPYC)"}, {"method": "r²SCAN0", "program": "our DFT code", "values": {"volume": 17.4, "a": 13.595, "b": 5.978, "c": 8.564}, "minus_measured": {"volume": 0.01, "a": 0.032, "b": -0.013, "c": 0.004}, "volume_above_measured_percent": 0.1, "vCPU_hours": 1.3, "longest_run": "Our DFT code, r²SCAN0 relaxation (40 atoms, 6 k-points, 6 steps): 2.3 min on 16 vCPUs (AMD EPYC)"}, {"method": "r²SCANh", "program": "our DFT code", "values": {"volume": 17.53, "a": 13.616, "b": 5.998, "c": 8.586}, "minus_measured": {"volume": 0.14, "a": 0.053, "b": 0.007, "c": 0.026}, "volume_above_measured_percent": 0.8, "vCPU_hours": 1.1, "longest_run": "Our DFT code, r²SCANh relaxation (40 atoms, 6 k-points, 5 steps): 2.1 min on 16 vCPUs (AMD EPYC)"}]}, "without_a_value": [{"methods": ["AM05 in VASP"], "why": "Our set-up doesn't run it."}, {"methods": ["optB88-vdW in VASP"], "why": "Our set-up doesn't run it."}, {"methods": ["r²SCAN in ABINIT"]}, {"methods": ["r²SCAN-L in VASP"], "why": "Our set-up doesn't run it."}, {"methods": ["OFR2 in VASP"], "why": "Our set-up doesn't run it."}]}